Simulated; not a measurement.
{"formula": "CaS", "space_group": "Fm-3m", "property": "cell", "units": {"volume": "Å³ per atom", "a": "Å"}, "notes": ["The measured volume is a single paper's, mostly at room temperature, and other papers' can differ from it by 1 or 2%.", "A calculated cell leaves out zero-point and thermal expansion, unless its method names them.", "The starting structure is a measured one from the Crystallography Open Database, with 2 atoms in the primitive cell.", "A method without structure_from relaxed the crystal itself. Its time sums all of its runs on this crystal, with any search of magnetic orders. A method with structure_from starts from that ground state, whose runs its time leaves out, and so does one with relaxed_again_from, which then relaxes the crystal by its own method. Runs on elements and free atoms, which many crystals share, are mostly left out too. Machines differ, so like runs' times can differ severalfold. K-points are counted before symmetry."], "measured": [{"quantity": "volume", "value": 23.03, "conditions": "at an unlisted temperature", "source": "Wyckoff, Crystal Structures, volume 1, 1963; COD 9008606"}, {"quantity": "a", "value": 5.69, "conditions": "at an unlisted temperature", "source": "Wyckoff, Crystal Structures, volume 1, 1963; COD 9008606"}], "calculated": {"learned potentials": [{"method": "MACE-MPA-0 (a learned potential that was trained on PBE), at its own relaxed structure and not DFT's", "program": "UPET 0.3.1; MACE 0.3.16; ASE 3.30", "calculation": "a look by learned potentials", "values": {"volume": 23.44}, "minus_measured": {"volume": 0.41}, "vCPU_hours": 0.29, "longest_run": "The learned potentials MACE-MPA-0, PET-MAD, PET-OMat and PET-OMATPES, relaxation in each (32 atoms): 1.9 min on 4 vCPUs (AMD EPYC)", "time_is_shared_with": ["PET-MAD", "PET-OMATPES", "PET-OMat"]}, {"method": "PET-MAD (a learned potential that was trained on r²SCAN), at its own relaxed structure and not DFT's", "program": "UPET 0.3.1; MACE 0.3.16; ASE 3.30", "calculation": "a look by learned potentials", "values": {"volume": 23.22}, "minus_measured": {"volume": 0.19}, "vCPU_hours": 0.29, "longest_run": "The learned potentials MACE-MPA-0, PET-MAD, PET-OMat and PET-OMATPES, relaxation in each (32 atoms): 1.9 min on 4 vCPUs (AMD EPYC)", "time_is_shared_with": ["PET-OMATPES", "PET-OMat", "MACE-MPA-0"]}, {"method": "PET-OMat (a learned potential that was trained on PBE), at its own relaxed structure and not DFT's", "program": "UPET 0.3.1; MACE 0.3.16; ASE 3.30", "calculation": "a look by learned potentials", "values": {"volume": 23.34}, "minus_measured": {"volume": 0.31}, "vCPU_hours": 0.29, "longest_run": "The learned potentials MACE-MPA-0, PET-MAD, PET-OMat and PET-OMATPES, relaxation in each (32 atoms): 1.9 min on 4 vCPUs (AMD EPYC)", "time_is_shared_with": ["PET-MAD", "PET-OMATPES", "MACE-MPA-0"]}, {"method": "PET-OMATPES (a learned potential that was trained on r²SCAN), at its own relaxed structure and not DFT's", "program": "UPET 0.3.1; MACE 0.3.16; ASE 3.30", "calculation": "a look by learned potentials", "values": {"volume": 23.22}, "minus_measured": {"volume": 0.19}, "vCPU_hours": 0.29, "longest_run": "The learned potentials MACE-MPA-0, PET-MAD, PET-OMat and PET-OMATPES, relaxation in each (32 atoms): 1.9 min on 4 vCPUs (AMD EPYC)", "time_is_shared_with": ["PET-MAD", "PET-OMat", "MACE-MPA-0"]}], "the local density approximation": [{"method": "LDA", "program": "our DFT code", "values": {"volume": 21.54, "a": 5.564}, "minus_measured": {"volume": -1.49, "a": -0.126}, "volume_above_measured_percent": -6.5, "vCPU_hours": 0.01, "longest_run": "Our DFT code, LDA relaxation (2 atoms, 6×6×6 k-mesh, 5 steps): 2 s on 4 vCPUs (AMD EPYC)"}], "GGAs": [{"method": "AM05", "program": "VASP 6.6.1", "values": {"volume": 22.54, "a": 5.65}, "minus_measured": {"volume": -0.49, "a": -0.04}, "volume_above_measured_percent": -2.1}, {"method": "BLYP", "program": "our DFT code", "values": {"volume": 24.19, "a": 5.784}, "minus_measured": {"volume": 1.16, "a": 0.094}, "volume_above_measured_percent": 5.1, "vCPU_hours": 0.0067, "longest_run": "Our DFT code, BLYP relaxation (2 atoms, 6×6×6 k-mesh, 5 steps): 2 s on 4 vCPUs (Intel Xeon)"}, {"method": "PBE", "program": "VASP 6.6.1", "values": {"volume": 23.28, "a": 5.711}, "minus_measured": {"volume": 0.25, "a": 0.021}, "volume_above_measured_percent": 1.1}, {"method": "PBE", "program": "our DFT code", "values": {"volume": 23.3, "a": 5.712}, "minus_measured": {"volume": 0.27, "a": 0.022}, "volume_above_measured_percent": 1.2, "vCPU_hours": 0.0089, "longest_run": "Our DFT code, PBE relaxation (2 atoms, 6×6×6 k-mesh, 4 steps): 3 s on 4 vCPUs (Intel Xeon)"}, {"method": "PBEsol", "program": "our DFT code", "values": {"volume": 22.35, "a": 5.633}, "minus_measured": {"volume": -0.68, "a": -0.057}, "volume_above_measured_percent": -3.0, "vCPU_hours": 0.0067, "longest_run": "Our DFT code, PBEsol single point (2 atoms, 6×6×6 k-mesh, spin-polarised): 1 s on 4 vCPUs (Intel Xeon)"}, {"method": "PBEsol", "program": "VASP 6.6.1", "values": {"volume": 22.29, "a": 5.628}, "minus_measured": {"volume": -0.74, "a": -0.062}, "volume_above_measured_percent": -3.2}, {"method": "revPBE", "program": "our DFT code", "values": {"volume": 23.99, "a": 5.768}, "minus_measured": {"volume": 0.96, "a": 0.078}, "volume_above_measured_percent": 4.2, "vCPU_hours": 0.0078, "longest_run": "Our DFT code, revPBE relaxation (2 atoms, 6×6×6 k-mesh, 5 steps): 2 s on 4 vCPUs (AMD EPYC)"}, {"method": "RPBE", "program": "our DFT code", "values": {"volume": 24.23, "a": 5.787}, "minus_measured": {"volume": 1.2, "a": 0.097}, "volume_above_measured_percent": 5.2, "vCPU_hours": 0.0056, "longest_run": "Our DFT code, RPBE single point (2 atoms, 6×6×6 k-mesh, spin-polarised): 1 s on 4 vCPUs (AMD EPYC)"}], "GGAs with dispersion forces": [{"method": "BEEF-vdW", "program": "VASP 6.6.1", "values": {"volume": 23.65, "a": 5.741}, "minus_measured": {"volume": 0.62, "a": 0.051}, "volume_above_measured_percent": 2.7}, {"method": "optB86b-vdW", "program": "VASP 6.6.1", "values": {"volume": 22.62, "a": 5.656}, "minus_measured": {"volume": -0.41, "a": -0.034}, "volume_above_measured_percent": -1.8}, {"method": "optB88-vdW", "program": "VASP 6.6.1", "values": {"volume": 22.81, "a": 5.672}, "minus_measured": {"volume": -0.22, "a": -0.018}, "volume_above_measured_percent": -0.9}, {"method": "PBE+D3", "program": "our DFT code", "values": {"volume": 22.36, "a": 5.634}, "minus_measured": {"volume": -0.67, "a": -0.056}, "volume_above_measured_percent": -2.9, "vCPU_hours": 0.013, "longest_run": "Our DFT code, PBE+D3 relaxation (2 atoms, 6×6×6 k-mesh, 5 steps): 4 s on 4 vCPUs (Intel Xeon)"}, {"method": "rev-vdW-DF2", "program": "VASP 6.6.1", "values": {"volume": 22.66, "a": 5.66}, "minus_measured": {"volume": -0.37, "a": -0.03}, "volume_above_measured_percent": -1.6}, {"method": "revPBE+D3", "program": "our DFT code", "values": {"volume": 22.14, "a": 5.616}, "minus_measured": {"volume": -0.89, "a": -0.074}, "volume_above_measured_percent": -3.9, "vCPU_hours": 0.013, "longest_run": "Our DFT code, revPBE+D3 single point (2 atoms, 6×6×6 k-mesh, spin-polarised): 4 s on 4 vCPUs (Intel Xeon)"}, {"method": "rVV10", "program": "VASP 6.6.1", "values": {"volume": 23.13, "a": 5.698}, "minus_measured": {"volume": 0.1, "a": 0.008}, "volume_above_measured_percent": 0.4}, {"method": "vdW-DF-cx", "program": "VASP 6.6.1", "values": {"volume": 22.47, "a": 5.644}, "minus_measured": {"volume": -0.56, "a": -0.046}, "volume_above_measured_percent": -2.4}, {"method": "vdW-DF2", "program": "VASP 6.6.1", "values": {"volume": 24.09, "a": 5.777}, "minus_measured": {"volume": 1.06, "a": 0.087}, "volume_above_measured_percent": 4.6}, {"method": "vdW-DF3-opt2", "program": "VASP 6.6.1", "values": {"volume": 22.49, "a": 5.645}, "minus_measured": {"volume": -0.54, "a": -0.045}, "volume_above_measured_percent": -2.3}], "meta-GGAs": [{"method": "LAK", "program": "VASP 6.6.1", "values": {"volume": 23.38, "a": 5.719}, "minus_measured": {"volume": 0.35, "a": 0.029}, "volume_above_measured_percent": 1.5}, {"method": "MS2", "program": "VASP 6.6.1", "values": {"volume": 23.01, "a": 5.688}, "minus_measured": {"volume": -0.02, "a": -0.002}, "volume_above_measured_percent": -0.1}, {"method": "OFR2", "program": "VASP 6.6.1", "values": {"volume": 22.41, "a": 5.638}, "minus_measured": {"volume": -0.62, "a": -0.052}, "volume_above_measured_percent": -2.7}, {"method": "revTPSS", "program": "VASP 6.6.1", "values": {"volume": 23.09, "a": 5.695}, "minus_measured": {"volume": 0.06, "a": 0.005}, "volume_above_measured_percent": 0.3}, {"method": "r²SCAN", "program": "our DFT code", "values": {"volume": 23.1, "a": 5.696}, "minus_measured": {"volume": 0.07, "a": 0.006}, "volume_above_measured_percent": 0.3, "vCPU_hours": 0.0089, "longest_run": "Our DFT code, r²SCAN single point (2 atoms, 6×6×6 k-mesh, spin-polarised): 2 s on 4 vCPUs (Intel Xeon 6975P-C)"}, {"method": "r²SCAN", "program": "VASP 6.6.1", "values": {"volume": 23.06, "a": 5.693}, "minus_measured": {"volume": 0.03, "a": 0.003}, "volume_above_measured_percent": 0.2}, {"method": "r²SCAN", "program": "ABINIT 10.8.3", "values": {"volume": 23.1, "a": 5.696}, "minus_measured": {"volume": 0.07, "a": 0.006}, "volume_above_measured_percent": 0.3}, {"method": "r²SCAN+D3", "program": "our DFT code", "values": {"volume": 22.68, "a": 5.661}, "minus_measured": {"volume": -0.35, "a": -0.029}, "volume_above_measured_percent": -1.5, "vCPU_hours": 0.011, "longest_run": "Our DFT code, r²SCAN+D3 relaxation (2 atoms, 6×6×6 k-mesh, 5 steps): 3 s on 4 vCPUs (AMD EPYC)"}, {"method": "r²SCAN+D4", "program": "our DFT code", "values": {"volume": 22.89, "a": 5.679}, "minus_measured": {"volume": -0.14, "a": -0.011}, "volume_above_measured_percent": -0.6, "vCPU_hours": 0.012, "longest_run": "Our DFT code, r²SCAN+D4 relaxation (2 atoms, 6×6×6 k-mesh, 4 steps): 6 s on 4 vCPUs (Intel Xeon)"}, {"method": "r²SCAN+rVV10", "program": "our DFT code", "values": {"volume": 22.84, "a": 5.674}, "minus_measured": {"volume": -0.19, "a": -0.016}, "volume_above_measured_percent": -0.8, "vCPU_hours": 0.02, "longest_run": "Our DFT code, r²SCAN+rVV10 single point (2 atoms, 6×6×6 k-mesh, spin-polarised): 6 s on 4 vCPUs (AMD EPYC)"}, {"method": "r²SCAN-L", "program": "VASP 6.6.1", "values": {"volume": 22.73, "a": 5.665}, "minus_measured": {"volume": -0.3, "a": -0.025}, "volume_above_measured_percent": -1.3}, {"method": "SCAN", "program": "VASP 6.6.1", "values": {"volume": 22.94, "a": 5.683}, "minus_measured": {"volume": -0.09, "a": -0.007}, "volume_above_measured_percent": -0.4}], "hybrid functionals": [{"method": "B3LYP", "program": "our DFT code", "values": {"volume": 23.84, "a": 5.756}, "minus_measured": {"volume": 0.81, "a": 0.066}, "volume_above_measured_percent": 3.5, "vCPU_hours": 0.064, "longest_run": "Our DFT code, B3LYP relaxation (2 atoms, 5×5×5 k-mesh, 4 steps): 9 s on 16 vCPUs (Intel Xeon)"}, {"method": "HSE06", "program": "our DFT code", "values": {"volume": 23.16, "a": 5.701}, "minus_measured": {"volume": 0.13, "a": 0.011}, "volume_above_measured_percent": 0.6, "vCPU_hours": 0.051, "longest_run": "Our DFT code, HSE06 relaxation (2 atoms, 5×5×5 k-mesh, 3 steps): 6 s on 16 vCPUs (AMD EPYC)"}, {"method": "HSE06", "program": "VASP 6.6.1", "values": {"volume": 23.1, "a": 5.696}, "minus_measured": {"volume": 0.07, "a": 0.006}, "volume_above_measured_percent": 0.3}, {"method": "HSE06+D3", "program": "our DFT code", "values": {"volume": 22.04, "a": 5.608}, "minus_measured": {"volume": -0.99, "a": -0.082}, "volume_above_measured_percent": -4.3, "vCPU_hours": 0.1, "longest_run": "Our DFT code, HSE06+D3 relaxation (2 atoms, 5×5×5 k-mesh, 4 steps): 8 s on 16 vCPUs (AMD EPYC)"}, {"method": "HSEsol", "program": "our DFT code", "values": {"volume": 22.49, "a": 5.646}, "minus_measured": {"volume": -0.54, "a": -0.044}, "volume_above_measured_percent": -2.3, "vCPU_hours": 0.16, "longest_run": "Our DFT code, HSEsol relaxation (2 atoms, 5×5×5 k-mesh, 4 steps): 26 s on 16 vCPUs (AMD EPYC)"}, {"method": "PBE0", "program": "our DFT code", "values": {"volume": 23.1, "a": 5.696}, "minus_measured": {"volume": 0.07, "a": 0.006}, "volume_above_measured_percent": 0.3, "vCPU_hours": 0.081, "longest_run": "Our DFT code, PBE0 relaxation (2 atoms, 5×5×5 k-mesh, 2 steps): 11 s on 16 vCPUs (Intel Xeon)"}, {"method": "r²SCAN0", "program": "our DFT code", "values": {"volume": 23.1, "a": 5.696}, "minus_measured": {"volume": 0.07, "a": 0.006}, "volume_above_measured_percent": 0.3, "vCPU_hours": 0.046, "longest_run": "Our DFT code, r²SCAN0 relaxation (2 atoms, 5×5×5 k-mesh, 2 steps): 4 s on 16 vCPUs (AMD EPYC)"}, {"method": "r²SCANh", "program": "our DFT code", "values": {"volume": 23.1, "a": 5.696}, "minus_measured": {"volume": 0.07, "a": 0.006}, "volume_above_measured_percent": 0.3, "vCPU_hours": 0.041, "longest_run": "Our DFT code, r²SCANh relaxation (2 atoms, 5×5×5 k-mesh, 2 steps): 4 s on 16 vCPUs (AMD EPYC)"}]}}